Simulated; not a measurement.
{"formula": "Cu4O3", "space_group": "I4_1/amd", "property": "magnetic order and moments", "units": {"spin moment of Cu": "μB"}, "notes": ["A real order can be non-collinear, or repeat over a longer distance than any of the few arrangements that are calculated.", "An ordered moment that is measured by neutrons includes the orbital part, and in an antiferromagnet is lowered by zero-point fluctuations of the spins, while a calculated one is the spin within a sphere.", "An atom's calculated moment is the spin within a sphere whose radius is about 0.4 of its shortest bond. That isn't what is measured: in an ionic crystal it leaves out part of the ion's spin, a tenth in one test. So no difference from a measured moment is worked out.", "A calculated order is given here only by its sort, so an antiferromagnetic one may have another pattern than the measured one.", "The measured volume is a single paper's, mostly at room temperature, and other papers' can differ from it by 1 or 2%.", "A ground state's magnetic order is among collinear orders.", "A ground state's spin moment of Cu is of the spin within an atomic sphere.", "A hybrid's magnetic order is among a few collinear orders from r²SCAN's search.", "The starting structure is a measured one from the Crystallography Open Database, with 14 atoms in the primitive cell.", "The ground states with a U are in r²SCAN+U (U = 3 eV on Cu).", "Each ground state has the lowest of a few collinear magnetic orders, which needn't be the real crystal's.", "A method without structure_from relaxed the crystal itself. Its time sums all of its runs on this crystal, with any search of magnetic orders. A method with structure_from starts from that ground state, whose runs its time leaves out, and so does one with relaxed_again_from, which then relaxes the crystal by its own method. Runs on elements and free atoms, which many crystals share, are mostly left out too. Machines differ, so like runs' times can differ severalfold. K-points are counted before symmetry."], "notes_on_several_methods": [{"methods": ["LDA", "AM05", "BLYP", "PBE", "PBEsol", "revPBE", "RPBE", "BEEF-vdW", "optB86b-vdW", "optB88-vdW", "PBE+D3", "rev-vdW-DF2", "revPBE+D3", "rVV10", "vdW-DF-cx", "vdW-DF2", "vdW-DF3-opt2"], "note": "The ground state's runs didn't search the filling of the open d or f shell, so a state of lower energy, perhaps with a gap, may have been missed."}], "measured": [{"quantity": "magnetic order", "value": "antiferromagnetic", "conditions": "noncollinear, with k = (1/2, 1/2, 1/2), at low temperature", "source": "quoted by Inosov, arXiv:1806.10967, 2018"}, {"quantity": "ordered moment of Cu", "value": 0.46, "conditions": "on Cu²⁺, the only magnetic site, by neutron diffraction, on a natural single crystal", "source": "quoted by Ritter, Experimental Report INTER-421, 2018"}], "calculated": {"the local density approximation": [{"method": "LDA", "program": "our DFT code", "qualified_as": {"magnetic order": "undecided"}, "values": {"magnetic order": "ferromagnetic", "spin moment of Cu": 0.19}, "volume_above_measured_percent": -6.7, "vCPU_hours": 1.1, "longest_run": "Our DFT code, LDA single point (28 atoms, 100 k-points, spin-polarised, light settings): 1.7 min on 4 vCPUs (AMD EPYC)"}], "GGAs": [{"method": "AM05", "program": "VASP 6.6.1", "qualified_as": {"magnetic order": "undecided"}, "values": {"magnetic order": "ferromagnetic", "spin moment of Cu": 0.24}, "volume_above_measured_percent": -2.1}, {"method": "BLYP", "program": "our DFT code", "values": {"magnetic order": "antiferromagnetic", "spin moment of Cu": 0.42}, "volume_above_measured_percent": 6.7, "vCPU_hours": 2.5, "longest_run": "Our DFT code, BLYP single point with band energies (28 atoms, 256 k-points, bands at 123 k-points, spin-polarised): 92 s on 16 vCPUs (AMD EPYC)"}, {"method": "PBE", "program": "VASP 6.6.1", "values": {"magnetic order": "antiferromagnetic", "spin moment of Cu": 0.42}, "volume_above_measured_percent": 2.4}, {"method": "PBE", "program": "our DFT code", "values": {"magnetic order": "antiferromagnetic", "spin moment of Cu": 0.42}, "volume_above_measured_percent": 2.2, "vCPU_hours": 2.8, "longest_run": "Our DFT code, PBE single point with band energies (28 atoms, 300 k-points, bands at 124 k-points, spin-polarised): 86 s on 16 vCPUs (AMD EPYC)"}, {"method": "PBEsol", "program": "our DFT code", "values": {"magnetic order": "antiferromagnetic", "spin moment of Cu": 0.38}, "volume_above_measured_percent": -3.0, "vCPU_hours": 2.8, "longest_run": "Our DFT code, PBEsol relaxation (28 atoms, 300 k-points, spin-polarised, 4 steps): 1.9 min on 16 vCPUs (Intel Xeon)"}, {"method": "PBEsol", "program": "VASP 6.6.1", "values": {"magnetic order": "antiferromagnetic", "spin moment of Cu": 0.38}, "volume_above_measured_percent": -2.7}, {"method": "revPBE", "program": "our DFT code", "values": {"magnetic order": "antiferromagnetic", "spin moment of Cu": 0.43}, "volume_above_measured_percent": 5.1, "vCPU_hours": 2.6, "longest_run": "Our DFT code, revPBE single point with band energies (28 atoms, 256 k-points, bands at 123 k-points, spin-polarised): 2.6 min on 16 vCPUs (Intel Xeon)"}, {"method": "RPBE", "program": "our DFT code", "values": {"magnetic order": "antiferromagnetic", "spin moment of Cu": 0.43}, "volume_above_measured_percent": 6.2, "vCPU_hours": 2.8, "longest_run": "Our DFT code, RPBE single point with band energies (28 atoms, 256 k-points, bands at 123 k-points, spin-polarised): 3.2 min on 16 vCPUs (Intel Xeon)"}], "GGAs with dispersion forces": [{"method": "BEEF-vdW", "program": "VASP 6.6.1", "values": {"magnetic order": "antiferromagnetic", "spin moment of Cu": 0.44}, "volume_above_measured_percent": 5.2}, {"method": "optB86b-vdW", "program": "VASP 6.6.1", "values": {"magnetic order": "antiferromagnetic", "spin moment of Cu": 0.4}, "volume_above_measured_percent": -0.2}, {"method": "optB88-vdW", "program": "VASP 6.6.1", "values": {"magnetic order": "antiferromagnetic", "spin moment of Cu": 0.41}, "volume_above_measured_percent": 1.3}, {"method": "PBE+D3", "program": "our DFT code", "values": {"magnetic order": "antiferromagnetic", "spin moment of Cu": 0.42}, "volume_above_measured_percent": -0.9, "vCPU_hours": 3.4, "longest_run": "Our DFT code, PBE+D3 single point with band energies (28 atoms, 300 k-points, bands at 124 k-points, spin-polarised): 2.5 min on 16 vCPUs (Intel Xeon)"}, {"method": "rev-vdW-DF2", "program": "VASP 6.6.1", "values": {"magnetic order": "antiferromagnetic", "spin moment of Cu": 0.39}, "volume_above_measured_percent": 0.3}, {"method": "revPBE+D3", "program": "our DFT code", "values": {"magnetic order": "antiferromagnetic", "spin moment of Cu": 0.43}, "volume_above_measured_percent": -1.4, "vCPU_hours": 2.3, "longest_run": "Our DFT code, revPBE+D3 single point with band energies (28 atoms, 300 k-points, bands at 139 k-points, spin-polarised): 2.8 min on 16 vCPUs (Intel Xeon)"}, {"method": "rVV10", "program": "VASP 6.6.1", "values": {"magnetic order": "antiferromagnetic", "spin moment of Cu": 0.43}, "volume_above_measured_percent": 3.4}, {"method": "vdW-DF-cx", "program": "VASP 6.6.1", "values": {"magnetic order": "antiferromagnetic", "spin moment of Cu": 0.39}, "volume_above_measured_percent": -1.6}, {"method": "vdW-DF2", "program": "VASP 6.6.1", "values": {"magnetic order": "antiferromagnetic", "spin moment of Cu": 0.43}, "volume_above_measured_percent": 10.1}, {"method": "vdW-DF3-opt2", "program": "VASP 6.6.1", "values": {"magnetic order": "antiferromagnetic", "spin moment of Cu": 0.39}, "volume_above_measured_percent": -0.2}], "meta-GGAs": [{"method": "LAK", "program": "VASP 6.6.1", "values": {"magnetic order": "antiferromagnetic", "spin moment of Cu": 0.63}, "volume_above_measured_percent": 3.1}, {"method": "MS2", "program": "VASP 6.6.1", "values": {"magnetic order": "antiferromagnetic", "spin moment of Cu": 0.63}, "volume_above_measured_percent": -2.1}, {"method": "revTPSS", "program": "VASP 6.6.1", "values": {"magnetic order": "antiferromagnetic", "spin moment of Cu": 0.49}, "volume_above_measured_percent": -1.8}, {"method": "r²SCAN", "program": "our DFT code", "values": {"magnetic order": "antiferromagnetic", "spin moment of Cu": 0.57}, "volume_above_measured_percent": -2.1, "vCPU_hours": 1.7, "longest_run": "Our DFT code, r²SCAN single point (28 atoms, 100 k-points, spin-polarised, light settings): 2.3 min on 4 vCPUs (Intel Xeon Platinum 8488C)"}, {"method": "r²SCAN", "program": "VASP 6.6.1", "values": {"magnetic order": "antiferromagnetic", "spin moment of Cu": 0.57}, "volume_above_measured_percent": -2.2}, {"method": "r²SCAN+D3", "program": "our DFT code", "values": {"magnetic order": "antiferromagnetic", "spin moment of Cu": 0.57}, "volume_above_measured_percent": -3.5, "vCPU_hours": 2.0, "longest_run": "Our DFT code, r²SCAN+D3 single point with band energies (28 atoms, 128 k-points, bands at 102 k-points, spin-polarised): 2.3 min on 16 vCPUs (Intel Xeon)"}, {"method": "r²SCAN+D4", "program": "our DFT code", "values": {"magnetic order": "antiferromagnetic", "spin moment of Cu": 0.57}, "volume_above_measured_percent": -3.1, "vCPU_hours": 1.8, "longest_run": "Our DFT code, r²SCAN+D4 single point with band energies (28 atoms, 128 k-points, bands at 102 k-points, spin-polarised): 74 s on 16 vCPUs (AMD EPYC)"}, {"method": "r²SCAN+rVV10", "program": "our DFT code", "values": {"magnetic order": "antiferromagnetic", "spin moment of Cu": 0.57}, "volume_above_measured_percent": -3.3, "vCPU_hours": 1.8, "longest_run": "Our DFT code, r²SCAN+rVV10 single point with band energies (28 atoms, 128 k-points, bands at 102 k-points, spin-polarised): 59 s on 16 vCPUs (AMD EPYC)"}, {"method": "SCAN", "program": "VASP 6.6.1", "values": {"magnetic order": "antiferromagnetic", "spin moment of Cu": 0.61}, "volume_above_measured_percent": -2.8}], "functionals with a Hubbard U": [{"method": "r²SCAN+U", "program": "our DFT code", "values": {"magnetic order": "antiferromagnetic", "spin moment of Cu": 0.64}, "volume_above_measured_percent": -1.5, "vCPU_hours": 1.7, "longest_run": "Our DFT code, r²SCAN+U search for the lowest filling of the orbitals (28 atoms, 8 k-points, spin-polarised, light settings): 2.6 min on 4 vCPUs (AMD EPYC 7571)"}, {"method": "PBEsol with its own U and V", "program": "our DFT code", "structure_from": "r²SCAN", "calculation": "linear response for U and V", "magnetic_order_of_its_ground_state": "antiferromagnetic", "values": {"spin moment of Cu": 0.67}, "vCPU_hours": 15, "longest_run": "Our DFT code, PBEsol+U+V self-consistent Hubbard parameters by DFPT with ground states and bands (28 atoms, 2×2×2 k-mesh, 2-point q-mesh, spin-polarised): 15 min on 60 vCPUs (AMD EPYC)"}, {"method": "r²SCAN with its own U and V", "program": "our DFT code", "structure_from": "r²SCAN", "calculation": "linear response for U and V in r²SCAN", "magnetic_order_of_its_ground_state": "antiferromagnetic", "values": {"spin moment of Cu": 0.72}, "vCPU_hours": 64, "longest_run": "Our DFT code, r²SCAN+U+V self-consistent Hubbard parameters by finite-difference linear response in the cell and a supercell, with ground states and bands (224 atoms, 1 k-point, spin-polarised): 64 min on 60 vCPUs (AMD EPYC)"}], "hybrid functionals": [{"method": "B3LYP", "program": "our DFT code", "values": {"magnetic order": "antiferromagnetic", "spin moment of Cu": 0.67}, "volume_above_measured_percent": 2.9, "vCPU_hours": 11, "longest_run": "Our DFT code, B3LYP single point (28 atoms, 32 k-points, spin-polarised): 7.2 min on 32 vCPUs (AMD EPYC)"}, {"method": "HSE06", "program": "our DFT code", "values": {"magnetic order": "antiferromagnetic", "spin moment of Cu": 0.71}, "volume_above_measured_percent": -0.6, "vCPU_hours": 11, "longest_run": "Our DFT code, HSE06 single point (28 atoms, 32 k-points, spin-polarised): 8.3 min on 32 vCPUs (AMD EPYC)"}, {"method": "HSE06+D3", "program": "our DFT code", "values": {"magnetic order": "antiferromagnetic", "spin moment of Cu": 0.7}, "volume_above_measured_percent": -3.8, "vCPU_hours": 7.9, "longest_run": "Our DFT code, HSE06+D3 single point (28 atoms, 32 k-points, spin-polarised): 3.9 min on 32 vCPUs (AMD EPYC)"}, {"method": "HSEsol", "program": "our DFT code", "values": {"magnetic order": "antiferromagnetic", "spin moment of Cu": 0.69}, "volume_above_measured_percent": -4.1, "vCPU_hours": 25, "longest_run": "Our DFT code, HSEsol relaxation (28 atoms, 32 k-points, spin-polarised, 5 steps): 19 min on 32 vCPUs (Intel Xeon)"}, {"method": "PBE0", "program": "our DFT code", "values": {"magnetic order": "antiferromagnetic", "spin moment of Cu": 0.71}, "volume_above_measured_percent": -0.7, "vCPU_hours": 11, "longest_run": "Our DFT code, PBE0 single point (28 atoms, 32 k-points, spin-polarised): 5.8 min on 32 vCPUs (Intel Xeon)"}, {"method": "r²SCAN0", "program": "our DFT code", "qualified_as": {"magnetic order": "undecided"}, "values": {"magnetic order": "antiferromagnetic", "spin moment of Cu": 0.75}, "volume_above_measured_percent": -2.8, "vCPU_hours": 12, "longest_run": "Our DFT code, r²SCAN0 single point (28 atoms, 32 k-points, spin-polarised): 8.4 min on 32 vCPUs (AMD EPYC)"}, {"method": "r²SCANh", "program": "our DFT code", "values": {"magnetic order": "antiferromagnetic", "spin moment of Cu": 0.67}, "volume_above_measured_percent": -2.5, "vCPU_hours": 11, "longest_run": "Our DFT code, r²SCANh single point (28 atoms, 32 k-points, spin-polarised): 5.1 min on 32 vCPUs (Intel Xeon)"}]}, "without_a_value": [{"methods": ["r²SCAN-L in VASP"], "why": "Our set-up doesn't run it."}, {"methods": ["OFR2 in VASP"], "why": "Our set-up doesn't run it."}]}